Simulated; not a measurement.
{"formula": "Gd5Si3", "space_group": "P6_3/mcm", "property": "cell", "units": {"volume": "Å³ per atom", "a": "Å", "c": "Å"}, "notes": ["The measured volume is a single paper's, mostly at room temperature, and other papers' can differ from it by 1 or 2%.", "A calculated cell leaves out zero-point and thermal expansion, unless its method names them.", "The starting structure is a measured one from the Crystallography Open Database, with 16 atoms in the primitive cell.", "Each ground state has the lowest of a few collinear magnetic orders, which needn't be the real crystal's.", "A method without structure_from relaxed the crystal itself. Its time sums all of its runs on this crystal, with any search of magnetic orders. A method with structure_from starts from that ground state, whose runs its time leaves out, and so does one with relaxed_again_from, which then relaxes the crystal by its own method. Runs on elements and free atoms, which many crystals share, are mostly left out too. Machines differ, so like runs' times can differ severalfold. K-points are counted before symmetry."], "measured": [{"quantity": "volume", "value": 25.19, "conditions": "at an unlisted temperature", "source": "Journal of Solid State Chemistry 177, 415, 2004; COD 1533596"}, {"quantity": "a", "value": 8.513, "conditions": "at an unlisted temperature", "source": "Journal of Solid State Chemistry 177, 415, 2004; COD 1533596"}, {"quantity": "c", "value": 6.421, "conditions": "at an unlisted temperature", "source": "Journal of Solid State Chemistry 177, 415, 2004; COD 1533596"}], "calculated": {"learned potentials": [{"method": "MACE-MPA-0 (a learned potential that was trained on PBE), at its own relaxed structure and not DFT's", "program": "UPET 0.3.1; MACE 0.3.16; ASE 3.30", "calculation": "a look by learned potentials", "values": {"volume": 25.37}, "minus_measured": {"volume": 0.18}, "vCPU_hours": 0.23, "longest_run": "The learned potentials MACE-MPA-0, PET-OMat and PET-OMATPES, relaxation in each (36 atoms): 32 s on 4 vCPUs (Intel Xeon)", "time_is_shared_with": ["PET-OMATPES", "PET-OMat"]}, {"method": "PET-OMat (a learned potential that was trained on PBE), at its own relaxed structure and not DFT's", "program": "UPET 0.3.1; MACE 0.3.16; ASE 3.30", "calculation": "a look by learned potentials", "values": {"volume": 25.22}, "minus_measured": {"volume": 0.03}, "vCPU_hours": 0.23, "longest_run": "The learned potentials MACE-MPA-0, PET-OMat and PET-OMATPES, relaxation in each (36 atoms): 32 s on 4 vCPUs (Intel Xeon)", "time_is_shared_with": ["PET-OMATPES", "MACE-MPA-0"]}, {"method": "PET-OMATPES (a learned potential that was trained on r²SCAN), at its own relaxed structure and not DFT's", "program": "UPET 0.3.1; MACE 0.3.16; ASE 3.30", "calculation": "a look by learned potentials", "values": {"volume": 25.33}, "minus_measured": {"volume": 0.14}, "vCPU_hours": 0.23, "longest_run": "The learned potentials MACE-MPA-0, PET-OMat and PET-OMATPES, relaxation in each (36 atoms): 32 s on 4 vCPUs (Intel Xeon)", "time_is_shared_with": ["PET-OMat", "MACE-MPA-0"]}], "the local density approximation": [{"method": "LDA", "program": "our DFT code", "values": {"volume": 23.47}, "minus_measured": {"volume": -1.72}, "volume_above_measured_percent": -6.8, "magnetic_order": "ferromagnetic", "vCPU_hours": 9.6, "longest_run": "Our DFT code, LDA relaxation (32 atoms, 144 k-points, spin-polarised, 5 steps): 11 min on 16 vCPUs (Intel Xeon)", "notes_on_the_results": {"notes": ["Its relaxed structure has space group C2/m."]}}], "GGAs": [{"method": "AM05", "program": "VASP 6.6.1", "values": {"volume": 24.52, "a": 8.481, "c": 6.297}, "minus_measured": {"volume": -0.67, "a": -0.032, "c": -0.124}, "volume_above_measured_percent": -2.7, "magnetic_order": "ferromagnetic"}, {"method": "BLYP", "program": "our DFT code", "values": {"volume": 26.82, "a": 8.641, "c": 6.635}, "minus_measured": {"volume": 1.63, "a": 0.128, "c": 0.214}, "volume_above_measured_percent": 6.5, "magnetic_order": "ferromagnetic, undecided", "vCPU_hours": 1.9, "longest_run": "Our DFT code, BLYP relaxation (32 atoms, 45 k-points, spin-polarised, 6 steps): 3.2 min on 16 vCPUs (Intel Xeon)"}, {"method": "PBE", "program": "VASP 6.6.1", "values": {"volume": 25.57, "a": 8.589, "c": 6.403}, "minus_measured": {"volume": 0.38, "a": 0.076, "c": -0.018}, "volume_above_measured_percent": 1.5, "magnetic_order": "ferromagnetic"}, {"method": "PBE", "program": "our DFT code", "values": {"volume": 25.52, "a": 8.587, "c": 6.395}, "minus_measured": {"volume": 0.33, "a": 0.074, "c": -0.026}, "volume_above_measured_percent": 1.3, "magnetic_order": "ferromagnetic", "vCPU_hours": 1.6, "longest_run": "Our DFT code, PBE single point with band energies (16 atoms, 288 k-points, bands at 78 k-points, spin-polarised): 59 s on 16 vCPUs (Intel Xeon)"}, {"method": "PBEsol", "program": "our DFT code", "values": {"volume": 24.46, "a": 8.492, "c": 6.266}, "minus_measured": {"volume": -0.73, "a": -0.021, "c": -0.155}, "volume_above_measured_percent": -2.9, "magnetic_order": "ferromagnetic", "vCPU_hours": 1.7, "longest_run": "Our DFT code, PBEsol single point (32 atoms, 108 k-points, spin-polarised, light settings): 72 s on 16 vCPUs (Intel Xeon)"}, {"method": "PBEsol", "program": "VASP 6.6.1", "values": {"volume": 24.48, "a": 8.486, "c": 6.28}, "minus_measured": {"volume": -0.71, "a": -0.027, "c": -0.141}, "volume_above_measured_percent": -2.8, "magnetic_order": "ferromagnetic"}, {"method": "revPBE", "program": "our DFT code", "values": {"volume": 26.08, "a": 8.646, "c": 6.445}, "minus_measured": {"volume": 0.89, "a": 0.133, "c": 0.024}, "volume_above_measured_percent": 3.5, "magnetic_order": "ferromagnetic", "vCPU_hours": 1.5, "longest_run": "Our DFT code, revPBE relaxation (16 atoms, 150 k-points, spin-polarised, 7 steps): 51 s on 16 vCPUs (AMD EPYC)"}, {"method": "RPBE", "program": "our DFT code", "values": {"volume": 26.28, "a": 8.666, "c": 6.465}, "minus_measured": {"volume": 1.09, "a": 0.153, "c": 0.044}, "volume_above_measured_percent": 4.3, "magnetic_order": "ferromagnetic", "vCPU_hours": 1.3, "longest_run": "Our DFT code, RPBE relaxation (16 atoms, 150 k-points, spin-polarised, 7 steps): 47 s on 16 vCPUs (AMD EPYC)"}], "GGAs with dispersion forces": [{"method": "BEEF-vdW", "program": "VASP 6.6.1", "values": {"volume": 25.79, "a": 8.628, "c": 6.401}, "minus_measured": {"volume": 0.6, "a": 0.115, "c": -0.02}, "volume_above_measured_percent": 2.4, "magnetic_order": "ferromagnetic"}, {"method": "optB86b-vdW", "program": "VASP 6.6.1", "values": {"volume": 24.98, "a": 8.528, "c": 6.344}, "minus_measured": {"volume": -0.21, "a": 0.015, "c": -0.077}, "volume_above_measured_percent": -0.8, "magnetic_order": "ferromagnetic"}, {"method": "optB88-vdW", "program": "VASP 6.6.1", "values": {"volume": 25.4, "a": 8.557, "c": 6.409}, "minus_measured": {"volume": 0.21, "a": 0.044, "c": -0.012}, "volume_above_measured_percent": 0.9, "magnetic_order": "ferromagnetic"}, {"method": "PBE+D3", "program": "our DFT code", "values": {"volume": 24.4, "a": 8.49, "c": 6.255}, "minus_measured": {"volume": -0.79, "a": -0.023, "c": -0.166}, "volume_above_measured_percent": -3.1, "magnetic_order": "ferromagnetic", "vCPU_hours": 3.7, "longest_run": "Our DFT code, PBE+D3 relaxation (32 atoms, 72 k-points, spin-polarised, 10 steps): 6.1 min on 16 vCPUs (AMD EPYC)"}, {"method": "rev-vdW-DF2", "program": "VASP 6.6.1", "values": {"volume": 25.05, "a": 8.532, "c": 6.358}, "minus_measured": {"volume": -0.14, "a": 0.019, "c": -0.063}, "volume_above_measured_percent": -0.5, "magnetic_order": "ferromagnetic"}, {"method": "revPBE+D3", "program": "our DFT code", "values": {"volume": 24.01, "a": 8.463, "c": 6.193}, "minus_measured": {"volume": -1.18, "a": -0.05, "c": -0.228}, "volume_above_measured_percent": -4.7, "magnetic_order": "ferromagnetic", "vCPU_hours": 3.2, "longest_run": "Our DFT code, revPBE+D3 relaxation (32 atoms, 75 k-points, spin-polarised, 11 steps): 5.6 min on 16 vCPUs (Intel Xeon)"}, {"method": "rVV10", "program": "VASP 6.6.1", "values": {"volume": 25.73, "a": 8.599, "c": 6.427}, "minus_measured": {"volume": 0.54, "a": 0.086, "c": 0.006}, "volume_above_measured_percent": 2.1, "magnetic_order": "ferromagnetic"}, {"method": "vdW-DF-cx", "program": "VASP 6.6.1", "values": {"volume": 24.68, "a": 8.509, "c": 6.297}, "minus_measured": {"volume": -0.51, "a": -0.004, "c": -0.124}, "volume_above_measured_percent": -2.0, "magnetic_order": "ferromagnetic"}, {"method": "vdW-DF2", "program": "VASP 6.6.1", "values": {"volume": 27.31, "a": 8.701, "c": 6.663}, "minus_measured": {"volume": 2.12, "a": 0.188, "c": 0.242}, "volume_above_measured_percent": 8.4, "magnetic_order": "ferromagnetic"}, {"method": "vdW-DF3-opt2", "program": "VASP 6.6.1", "values": {"volume": 24.96, "a": 8.523, "c": 6.349}, "minus_measured": {"volume": -0.23, "a": 0.01, "c": -0.072}, "volume_above_measured_percent": -0.9, "magnetic_order": "ferromagnetic"}], "meta-GGAs": [{"method": "LAK", "program": "VASP 6.6.1", "values": {"volume": 26.28, "a": 8.67, "c": 6.459}, "minus_measured": {"volume": 1.09, "a": 0.157, "c": 0.038}, "volume_above_measured_percent": 4.4, "magnetic_order": "ferromagnetic"}, {"method": "r²SCAN", "program": "our DFT code", "values": {"volume": 25.56, "a": 8.615, "c": 6.364}, "minus_measured": {"volume": 0.37, "a": 0.102, "c": -0.057}, "volume_above_measured_percent": 1.5, "magnetic_order": "ferromagnetic", "vCPU_hours": 2.8, "longest_run": "Our DFT code, r²SCAN single point with band energies (16 atoms, 288 k-points, bands at 172 k-points, spin-polarised): 83 s on 16 vCPUs (Intel Xeon)"}, {"method": "r²SCAN", "program": "VASP 6.6.1", "values": {"volume": 25.59, "a": 8.612, "c": 6.374}, "minus_measured": {"volume": 0.4, "a": 0.099, "c": -0.047}, "volume_above_measured_percent": 1.6, "magnetic_order": "ferromagnetic"}, {"method": "r²SCAN+D3", "program": "our DFT code", "values": {"volume": 25.06, "a": 8.568, "c": 6.307}, "minus_measured": {"volume": -0.13, "a": 0.055, "c": -0.114}, "volume_above_measured_percent": -0.5, "magnetic_order": "ferromagnetic", "vCPU_hours": 2.6, "longest_run": "Our DFT code, r²SCAN+D3 single point (32 atoms, 144 k-points, spin-polarised): 1.9 min on 16 vCPUs (Intel Xeon)"}, {"method": "r²SCAN+D4", "program": "our DFT code", "values": {"volume": 25.31, "a": 8.591, "c": 6.335}, "minus_measured": {"volume": 0.12, "a": 0.078, "c": -0.086}, "volume_above_measured_percent": 0.5, "magnetic_order": "ferromagnetic", "vCPU_hours": 3.3, "longest_run": "Our DFT code, r²SCAN+D4 single point (32 atoms, 144 k-points, spin-polarised): 1.9 min on 16 vCPUs (Intel Xeon)"}, {"method": "r²SCAN+rVV10", "program": "our DFT code", "values": {"volume": 25.25, "a": 8.588, "c": 6.325}, "minus_measured": {"volume": 0.06, "a": 0.075, "c": -0.096}, "volume_above_measured_percent": 0.3, "magnetic_order": "ferromagnetic", "vCPU_hours": 2.9, "longest_run": "Our DFT code, r²SCAN+rVV10 relaxation (32 atoms, 75 k-points, spin-polarised, 6 steps): 1.9 min on 16 vCPUs (Intel Xeon)"}], "hybrid functionals": [{"method": "B3LYP", "program": "our DFT code", "values": {"volume": 26.43, "a": 8.676, "c": 6.488}, "minus_measured": {"volume": 1.24, "a": 0.163, "c": 0.067}, "volume_above_measured_percent": 4.9, "magnetic_order": "ferromagnetic, undecided", "vCPU_hours": 36, "longest_run": "Our DFT code, B3LYP relaxation (32 atoms, 2×2×2 k-mesh, spin-polarised, 8 steps): 34 min on 32 vCPUs (AMD EPYC)"}, {"method": "HSE06", "program": "our DFT code", "values": {"volume": 25.65, "a": 8.619, "c": 6.378}, "minus_measured": {"volume": 0.46, "a": 0.106, "c": -0.043}, "volume_above_measured_percent": 1.8, "magnetic_order": "ferromagnetic, undecided", "vCPU_hours": 24, "longest_run": "Our DFT code, HSE06 relaxation (32 atoms, 2×2×2 k-mesh, spin-polarised, 5 steps): 16 min on 32 vCPUs (AMD EPYC)"}, {"method": "HSE06+D3", "program": "our DFT code", "values": {"volume": 24.13, "a": 8.481, "c": 6.2}, "minus_measured": {"volume": -1.06, "a": -0.032, "c": -0.221}, "volume_above_measured_percent": -4.2, "magnetic_order": "ferromagnetic, undecided", "vCPU_hours": 23, "longest_run": "Our DFT code, HSE06+D3 relaxation (32 atoms, 2×2×2 k-mesh, spin-polarised, 6 steps): 19 min on 32 vCPUs (AMD EPYC)"}, {"method": "HSEsol", "program": "our DFT code", "values": {"volume": 24.94, "a": 8.552, "c": 6.3}, "minus_measured": {"volume": -0.25, "a": 0.039, "c": -0.121}, "volume_above_measured_percent": -1.0, "magnetic_order": "ferromagnetic, undecided", "vCPU_hours": 22, "longest_run": "Our DFT code, HSEsol relaxation (32 atoms, 2×2×2 k-mesh, spin-polarised, 5 steps): 16 min on 32 vCPUs (AMD EPYC)"}, {"method": "PBE0", "program": "our DFT code", "values": {"volume": 25.63, "a": 8.61, "c": 6.388}, "minus_measured": {"volume": 0.44, "a": 0.097, "c": -0.033}, "volume_above_measured_percent": 1.8, "magnetic_order": "ferromagnetic, undecided", "vCPU_hours": 30, "longest_run": "Our DFT code, PBE0 relaxation (32 atoms, 2×2×2 k-mesh, spin-polarised, 5 steps): 23 min on 32 vCPUs (AMD EPYC)"}, {"method": "r²SCAN0", "program": "our DFT code", "values": {"volume": 25.72, "a": 8.625, "c": 6.388}, "minus_measured": {"volume": 0.53, "a": 0.112, "c": -0.033}, "volume_above_measured_percent": 2.1, "magnetic_order": "ferromagnetic", "vCPU_hours": 23, "longest_run": "Our DFT code, r²SCAN0 relaxation (32 atoms, 2×2×2 k-mesh, spin-polarised, 4 steps): 17 min on 32 vCPUs (AMD EPYC)"}, {"method": "r²SCANh", "program": "our DFT code", "values": {"volume": 25.63, "a": 8.622, "c": 6.371}, "minus_measured": {"volume": 0.44, "a": 0.109, "c": -0.05}, "volume_above_measured_percent": 1.8, "magnetic_order": "ferromagnetic", "vCPU_hours": 21, "longest_run": "Our DFT code, r²SCANh relaxation (32 atoms, 2×2×2 k-mesh, spin-polarised, 4 steps): 16 min on 32 vCPUs (AMD EPYC)"}]}, "without_a_value": [{"methods": ["SCAN in VASP"], "why": "Our set-up doesn't run it."}, {"methods": ["r²SCAN in ABINIT"], "why": "It gave no result. It was stopped before it finished."}, {"methods": ["revTPSS in VASP"], "why": "Our set-up doesn't run it."}, {"methods": ["MS2 in VASP"], "why": "Our set-up doesn't run it."}, {"methods": ["r²SCAN-L in VASP"], "why": "Our set-up doesn't run it."}, {"methods": ["OFR2 in VASP"], "why": "Our set-up doesn't run it."}]}